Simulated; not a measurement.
{"formula": "Bi6Cu3S10I", "space_group": "Pnma", "property": "cell", "units": {"volume": "Å³ per atom", "a": "Å", "b": "Å", "c": "Å"}, "notes": ["The measured volume is a single paper's, mostly at room temperature, and other papers' can differ from it by 1 or 2%.", "A calculated cell leaves out zero-point and thermal expansion, unless its method names them.", "The starting structure is a measured one from the Crystallography Open Database, with 80 atoms in the primitive cell.", "A method without structure_from relaxed the crystal itself. Its time sums all of its runs on this crystal, with any search of magnetic orders. A method with structure_from starts from that ground state, whose runs its time leaves out, and so does one with relaxed_again_from, which then relaxes the crystal by its own method. Runs on elements and free atoms, which many crystals share, are mostly left out too. Machines differ, so like runs' times can differ severalfold. K-points are counted before symmetry."], "measured": [{"quantity": "volume", "value": 23.98, "conditions": "at an unlisted temperature", "source": "Liang et al., Journal of Solid State Chemistry, 2015; COD 1561613"}, {"quantity": "a", "value": 17.476, "conditions": "at an unlisted temperature", "source": "Liang et al., Journal of Solid State Chemistry, 2015; COD 1561613"}, {"quantity": "b", "value": 4.008, "conditions": "at an unlisted temperature", "source": "Liang et al., Journal of Solid State Chemistry, 2015; COD 1561613"}, {"quantity": "c", "value": 27.391, "conditions": "at an unlisted temperature", "source": "Liang et al., Journal of Solid State Chemistry, 2015; COD 1561613"}], "calculated": {"the local density approximation": [{"method": "LDA", "program": "our DFT code", "values": {"volume": 22.47, "a": 17.076, "b": 3.926, "c": 26.811}, "minus_measured": {"volume": -1.51, "a": -0.4, "b": -0.082, "c": -0.58}, "volume_above_measured_percent": -6.3, "vCPU_hours": 2.4, "longest_run": "Our DFT code, LDA relaxation (80 atoms, 12 k-points, 9 steps): 2.1 min on 16 vCPUs (Intel Xeon)"}], "GGAs": [{"method": "AM05", "program": "VASP 6.6.1", "values": {"volume": 23.48, "a": 17.373, "b": 3.972, "c": 27.22}, "minus_measured": {"volume": -0.5, "a": -0.103, "b": -0.036, "c": -0.171}, "volume_above_measured_percent": -2.1}, {"method": "BLYP", "program": "our DFT code", "caution": "Some of these results are doubtful; see the notes after them.", "values": {"volume": 27.57}, "minus_measured": {"volume": 3.59}, "volume_above_measured_percent": 15.0, "vCPU_hours": 6.7, "longest_run": "Our DFT code, BLYP relaxation (80 atoms, 12 k-points, 21 steps): 12 min on 16 vCPUs (Intel Xeon)", "notes_on_the_results": {"notes": ["Its relaxation moved far from the starting structure, so its bonding may differ from the real crystal's."]}}, {"method": "PBE", "program": "VASP 6.6.1", "values": {"volume": 24.68, "a": 17.716, "b": 4.032, "c": 27.634}, "minus_measured": {"volume": 0.7, "a": 0.24, "b": 0.024, "c": 0.243}, "volume_above_measured_percent": 2.9}, {"method": "PBE", "program": "our DFT code", "values": {"volume": 24.68, "a": 17.718, "b": 4.032, "c": 27.633}, "minus_measured": {"volume": 0.7, "a": 0.242, "b": 0.024, "c": 0.242}, "volume_above_measured_percent": 2.9, "vCPU_hours": 2.1, "longest_run": "Our DFT code, PBE relaxation (80 atoms, 12 k-points, 10 steps): 2.7 min on 16 vCPUs (Intel Xeon)"}, {"method": "PBEsol", "program": "our DFT code", "values": {"volume": 23.13, "a": 17.253, "b": 3.96, "c": 27.078}, "minus_measured": {"volume": -0.85, "a": -0.223, "b": -0.048, "c": -0.313}, "volume_above_measured_percent": -3.6, "vCPU_hours": 2.3, "longest_run": "Our DFT code, PBEsol relaxation (80 atoms, 12 k-points, 12 steps): 2.5 min on 16 vCPUs (AMD EPYC)"}, {"method": "PBEsol", "program": "VASP 6.6.1", "values": {"volume": 23.15, "a": 17.258, "b": 3.962, "c": 27.086}, "minus_measured": {"volume": -0.83, "a": -0.218, "b": -0.046, "c": -0.305}, "volume_above_measured_percent": -3.5}, {"method": "revPBE", "program": "our DFT code", "values": {"volume": 25.63, "a": 18.015, "b": 4.069, "c": 27.975}, "minus_measured": {"volume": 1.65, "a": 0.539, "b": 0.061, "c": 0.584}, "volume_above_measured_percent": 6.9, "vCPU_hours": 2.5, "longest_run": "Our DFT code, revPBE relaxation (80 atoms, 12 k-points, 11 steps): 2.5 min on 16 vCPUs (AMD EPYC)"}, {"method": "RPBE", "program": "our DFT code", "values": {"volume": 26.05, "a": 18.164, "b": 4.084, "c": 28.095}, "minus_measured": {"volume": 2.07, "a": 0.688, "b": 0.076, "c": 0.704}, "volume_above_measured_percent": 8.6, "vCPU_hours": 2.9, "longest_run": "Our DFT code, RPBE relaxation (80 atoms, 12 k-points, 14 steps): 3.6 min on 16 vCPUs (AMD EPYC)"}], "GGAs with dispersion forces": [{"method": "optB86b-vdW", "program": "VASP 6.6.1", "values": {"volume": 23.77, "a": 17.45, "b": 3.993, "c": 27.296}, "minus_measured": {"volume": -0.21, "a": -0.026, "b": -0.015, "c": -0.095}, "volume_above_measured_percent": -0.9}, {"method": "optB88-vdW", "program": "VASP 6.6.1", "values": {"volume": 24.37, "a": 17.632, "b": 4.024, "c": 27.48}, "minus_measured": {"volume": 0.39, "a": 0.156, "b": 0.016, "c": 0.089}, "volume_above_measured_percent": 1.6}, {"method": "PBE+D3", "program": "our DFT code", "values": {"volume": 23.23, "a": 17.29, "b": 3.969, "c": 27.077}, "minus_measured": {"volume": -0.75, "a": -0.186, "b": -0.039, "c": -0.314}, "volume_above_measured_percent": -3.1, "vCPU_hours": 2.8, "longest_run": "Our DFT code, PBE+D3 single point with band energies (80 atoms, 14 k-points, bands at 39 k-points): 4.0 min on 16 vCPUs (Intel Xeon)"}, {"method": "rev-vdW-DF2", "program": "VASP 6.6.1", "values": {"volume": 23.91, "a": 17.495, "b": 4, "c": 27.335}, "minus_measured": {"volume": -0.07, "a": 0.019, "b": -0.008, "c": -0.056}, "volume_above_measured_percent": -0.3}, {"method": "revPBE+D3", "program": "our DFT code", "values": {"volume": 22.69, "a": 17.157, "b": 3.941, "c": 26.85}, "minus_measured": {"volume": -1.29, "a": -0.319, "b": -0.067, "c": -0.541}, "volume_above_measured_percent": -5.4, "vCPU_hours": 3.4, "longest_run": "Our DFT code, revPBE+D3 relaxation (80 atoms, 12 k-points, 10 steps): 6.3 min on 16 vCPUs (Intel Xeon)"}, {"method": "rVV10", "program": "VASP 6.6.1", "values": {"volume": 24.85, "a": 17.752, "b": 4.057, "c": 27.607}, "minus_measured": {"volume": 0.87, "a": 0.276, "b": 0.049, "c": 0.216}, "volume_above_measured_percent": 3.6}, {"method": "vdW-DF-cx", "program": "VASP 6.6.1", "values": {"volume": 23.32, "a": 17.313, "b": 3.97, "c": 27.14}, "minus_measured": {"volume": -0.66, "a": -0.163, "b": -0.038, "c": -0.251}, "volume_above_measured_percent": -2.8}, {"method": "vdW-DF2", "program": "VASP 6.6.1", "caution": "Some of these results are doubtful; see the notes after them.", "values": {"volume": 28.13}, "minus_measured": {"volume": 4.15}, "volume_above_measured_percent": 17.3, "notes_on_the_results": {"notes": ["Its relaxation moved far from the starting structure, so its bonding may differ from the real crystal's."]}}, {"method": "vdW-DF3-opt2", "program": "VASP 6.6.1", "values": {"volume": 23.76, "a": 17.447, "b": 3.993, "c": 27.279}, "minus_measured": {"volume": -0.22, "a": -0.029, "b": -0.015, "c": -0.112}, "volume_above_measured_percent": -0.9}], "meta-GGAs": [{"method": "MS2", "program": "VASP 6.6.1", "values": {"volume": 23.67, "a": 17.413, "b": 3.98, "c": 27.324}, "minus_measured": {"volume": -0.31, "a": -0.063, "b": -0.028, "c": -0.067}, "volume_above_measured_percent": -1.3}, {"method": "OFR2", "program": "VASP 6.6.1", "values": {"volume": 23.45, "a": 17.379, "b": 3.968, "c": 27.199}, "minus_measured": {"volume": -0.53, "a": -0.097, "b": -0.04, "c": -0.192}, "volume_above_measured_percent": -2.2}, {"method": "r²SCAN", "program": "our DFT code", "values": {"volume": 24.22, "a": 17.615, "b": 4.001, "c": 27.487}, "minus_measured": {"volume": 0.24, "a": 0.139, "b": -0.007, "c": 0.096}, "volume_above_measured_percent": 1.0, "vCPU_hours": 3.6, "longest_run": "Our DFT code, r²SCAN relaxation (80 atoms, 12 k-points, 10 steps): 3.7 min on 16 vCPUs (AMD EPYC)"}, {"method": "r²SCAN", "program": "VASP 6.6.1", "values": {"volume": 24.2, "a": 17.609, "b": 4.001, "c": 27.484}, "minus_measured": {"volume": 0.22, "a": 0.133, "b": -0.007, "c": 0.093}, "volume_above_measured_percent": 0.9}, {"method": "r²SCAN+D3", "program": "our DFT code", "values": {"volume": 23.57, "a": 17.428, "b": 3.975, "c": 27.225}, "minus_measured": {"volume": -0.41, "a": -0.048, "b": -0.033, "c": -0.166}, "volume_above_measured_percent": -1.7, "vCPU_hours": 2.4, "longest_run": "Our DFT code, r²SCAN+D3 relaxation (80 atoms, 12 k-points, 8 steps): 2.6 min on 16 vCPUs (AMD EPYC)"}, {"method": "r²SCAN+D4", "program": "our DFT code", "values": {"volume": 23.75, "a": 17.481, "b": 3.982, "c": 27.293}, "minus_measured": {"volume": -0.23, "a": 0.005, "b": -0.026, "c": -0.098}, "volume_above_measured_percent": -1.0, "vCPU_hours": 2.6, "longest_run": "Our DFT code, r²SCAN+D4 relaxation (80 atoms, 12 k-points, 9 steps): 2.6 min on 16 vCPUs (AMD EPYC)"}, {"method": "r²SCAN+rVV10", "program": "our DFT code", "values": {"volume": 23.65, "a": 17.445, "b": 3.979, "c": 27.255}, "minus_measured": {"volume": -0.33, "a": -0.031, "b": -0.029, "c": -0.136}, "volume_above_measured_percent": -1.4, "vCPU_hours": 3.2, "longest_run": "Our DFT code, r²SCAN+rVV10 single point with band energies (80 atoms, 14 k-points, bands at 36 k-points): 4.3 min on 16 vCPUs (Intel Xeon)"}, {"method": "r²SCAN-L", "program": "VASP 6.6.1", "values": {"volume": 24.33, "a": 17.632, "b": 4.009, "c": 27.535}, "minus_measured": {"volume": 0.35, "a": 0.156, "b": 0.001, "c": 0.144}, "volume_above_measured_percent": 1.4}, {"method": "SCAN", "program": "VASP 6.6.1", "values": {"volume": 24.05, "a": 17.589, "b": 3.993, "c": 27.388}, "minus_measured": {"volume": 0.07, "a": 0.113, "b": -0.015, "c": -0.003}, "volume_above_measured_percent": 0.3}], "hybrid functionals": [{"method": "B3LYP", "program": "our DFT code", "caution": "Some of these results are doubtful; see the notes after them.", "values": {"volume": 26.61}, "minus_measured": {"volume": 2.63}, "volume_above_measured_percent": 11.0, "vCPU_hours": 53, "longest_run": "Our DFT code, B3LYP single point (80 atoms, 4 k-points, spin-polarised): 46 min on 32 vCPUs (AMD EPYC)", "notes_on_the_results": {"notes": ["Its relaxation moved far from the starting structure, so its bonding may differ from the real crystal's."]}}, {"method": "HSE06", "program": "our DFT code", "values": {"volume": 24.25, "a": 17.622, "b": 4.003, "c": 27.5}, "minus_measured": {"volume": 0.27, "a": 0.146, "b": -0.005, "c": 0.109}, "volume_above_measured_percent": 1.1, "vCPU_hours": 39, "longest_run": "Our DFT code, HSE06 single point (80 atoms, 4 k-points, spin-polarised): 41 min on 32 vCPUs (AMD EPYC)"}, {"method": "HSE06+D3", "program": "our DFT code", "values": {"volume": 22.6, "a": 17.114, "b": 3.936, "c": 26.843}, "minus_measured": {"volume": -1.38, "a": -0.362, "b": -0.072, "c": -0.548}, "volume_above_measured_percent": -5.8, "vCPU_hours": 52, "longest_run": "Our DFT code, HSE06+D3 single point (80 atoms, 4 k-points, spin-polarised): 42 min on 32 vCPUs (AMD EPYC)"}, {"method": "HSEsol", "program": "our DFT code", "values": {"volume": 23.23, "a": 17.303, "b": 3.959, "c": 27.127}, "minus_measured": {"volume": -0.75, "a": -0.173, "b": -0.049, "c": -0.264}, "volume_above_measured_percent": -3.1, "vCPU_hours": 220, "longest_run": "Our DFT code, HSEsol relaxation (80 atoms, 4 k-points, 9 steps): 3.3 h on 32 vCPUs (Intel Xeon)"}, {"method": "PBE0", "program": "our DFT code", "values": {"volume": 24.24, "a": 17.612, "b": 4.001, "c": 27.513}, "minus_measured": {"volume": 0.26, "a": 0.136, "b": -0.007, "c": 0.122}, "volume_above_measured_percent": 1.1, "vCPU_hours": 73, "longest_run": "Our DFT code, PBE0 single point (80 atoms, 4 k-points, spin-polarised): 90 min on 32 vCPUs (Intel Xeon)"}, {"method": "r²SCAN0", "program": "our DFT code", "values": {"volume": 24.12, "a": 17.593, "b": 3.991, "c": 27.482}, "minus_measured": {"volume": 0.14, "a": 0.117, "b": -0.017, "c": 0.091}, "volume_above_measured_percent": 0.6, "vCPU_hours": 62, "longest_run": "Our DFT code, r²SCAN0 single point (80 atoms, 4 k-points, spin-polarised): 48 min on 32 vCPUs (AMD EPYC)"}, {"method": "r²SCANh", "program": "our DFT code", "values": {"volume": 24.15, "a": 17.592, "b": 3.998, "c": 27.468}, "minus_measured": {"volume": 0.17, "a": 0.116, "b": -0.01, "c": 0.077}, "volume_above_measured_percent": 0.7, "vCPU_hours": 41, "longest_run": "Our DFT code, r²SCANh single point (80 atoms, 4 k-points, spin-polarised): 39 min on 32 vCPUs (AMD EPYC)"}]}, "without_a_value": [{"methods": ["BEEF-vdW in VASP", "LAK in VASP", "revTPSS in VASP"], "why": "It gave no result. It was stopped before it finished."}, {"methods": ["r²SCAN in ABINIT"], "why": "It gave no result. The electrons did not reach self-consistency."}]}